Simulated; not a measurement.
{"formula": "Li2Pt3B", "space_group": "P4_332", "property": "cell", "units": {"volume": "Å³ per atom", "a": "Å"}, "notes": ["The measured volume is a single paper's, mostly at room temperature, and other papers' can differ from it by 1 or 2%.", "A calculated cell leaves out zero-point and thermal expansion, unless its method names them.", "The starting structure is a measured one from the Crystallography Open Database, with 24 atoms in the primitive cell.", "A method without structure_from relaxed the crystal itself. Its time sums all of its runs on this crystal, with any search of magnetic orders. A method with structure_from starts from that ground state, whose runs its time leaves out, and so does one with relaxed_again_from, which then relaxes the crystal by its own method. Runs on elements and free atoms, which many crystals share, are mostly left out too. Machines differ, so like runs' times can differ severalfold. K-points are counted before symmetry."], "measured": [{"quantity": "volume", "value": 12.84, "conditions": "at an unlisted temperature", "source": "Eibenstein and Jung, Journal of Solid State Chemistry, 1997; COD 1511225"}, {"quantity": "a", "value": 6.755, "conditions": "at an unlisted temperature", "source": "Eibenstein and Jung, Journal of Solid State Chemistry, 1997; COD 1511225"}], "calculated": {"the local density approximation": [{"method": "LDA", "program": "our DFT code", "values": {"volume": 12.54, "a": 6.702}, "minus_measured": {"volume": -0.3, "a": -0.053}, "volume_above_measured_percent": -2.3, "vCPU_hours": 0.16, "longest_run": "Our DFT code, LDA single point (24 atoms, 108 k-points, spin-polarised, light settings): 26 s on 4 vCPUs (Intel Xeon)"}], "GGAs": [{"method": "AM05", "program": "VASP 6.6.1", "values": {"volume": 12.8, "a": 6.748}, "minus_measured": {"volume": -0.04, "a": -0.007}, "volume_above_measured_percent": -0.3}, {"method": "BLYP", "program": "our DFT code", "values": {"volume": 13.94, "a": 6.942}, "minus_measured": {"volume": 1.1, "a": 0.187}, "volume_above_measured_percent": 8.5, "vCPU_hours": 0.23, "longest_run": "Our DFT code, BLYP single point (24 atoms, 32 k-points, spin-polarised): 22 s on 4 vCPUs (Intel Xeon)"}, {"method": "PBE", "program": "our DFT code", "values": {"volume": 13.28, "a": 6.831}, "minus_measured": {"volume": 0.44, "a": 0.076}, "volume_above_measured_percent": 3.4, "vCPU_hours": 0.43, "longest_run": "Our DFT code, PBE single point with band energies (24 atoms, 128 k-points, bands at 48 k-points): 60 s on 16 vCPUs (Intel Xeon)"}, {"method": "PBEsol", "program": "our DFT code", "values": {"volume": 12.85, "a": 6.755}, "minus_measured": {"volume": 0.01, "a": 0.0}, "volume_above_measured_percent": 0.0, "vCPU_hours": 0.24, "longest_run": "Our DFT code, PBEsol single point (24 atoms, 108 k-points, spin-polarised, light settings): 37 s on 4 vCPUs (Intel Xeon)"}, {"method": "revPBE", "program": "our DFT code", "values": {"volume": 13.5, "a": 6.868}, "minus_measured": {"volume": 0.66, "a": 0.113}, "volume_above_measured_percent": 5.1, "vCPU_hours": 0.19, "longest_run": "Our DFT code, revPBE single point (24 atoms, 32 k-points, spin-polarised): 23 s on 4 vCPUs (Intel Xeon)"}, {"method": "RPBE", "program": "our DFT code", "values": {"volume": 13.56, "a": 6.878}, "minus_measured": {"volume": 0.72, "a": 0.123}, "volume_above_measured_percent": 5.6, "vCPU_hours": 0.16, "longest_run": "Our DFT code, RPBE single point (24 atoms, 7×7×7 k-mesh): 16 s on 4 vCPUs (AMD EPYC)"}], "GGAs with dispersion forces": [{"method": "BEEF-vdW", "program": "VASP 6.6.1", "values": {"volume": 13.52, "a": 6.872}, "minus_measured": {"volume": 0.68, "a": 0.117}, "volume_above_measured_percent": 5.3}, {"method": "optB86b-vdW", "program": "VASP 6.6.1", "values": {"volume": 13.12, "a": 6.803}, "minus_measured": {"volume": 0.28, "a": 0.048}, "volume_above_measured_percent": 2.2}, {"method": "optB88-vdW", "program": "VASP 6.6.1", "values": {"volume": 13.34, "a": 6.841}, "minus_measured": {"volume": 0.5, "a": 0.086}, "volume_above_measured_percent": 3.9}, {"method": "PBE+D3", "program": "our DFT code", "values": {"volume": 12.79, "a": 6.745}, "minus_measured": {"volume": -0.05, "a": -0.01}, "volume_above_measured_percent": -0.4, "vCPU_hours": 0.24, "longest_run": "Our DFT code, PBE+D3 single point (24 atoms, 500 k-points): 20 s on 4 vCPUs (AMD EPYC)"}, {"method": "rev-vdW-DF2", "program": "VASP 6.6.1", "values": {"volume": 13.14, "a": 6.806}, "minus_measured": {"volume": 0.3, "a": 0.051}, "volume_above_measured_percent": 2.3}, {"method": "revPBE+D3", "program": "our DFT code", "values": {"volume": 12.54, "a": 6.701}, "minus_measured": {"volume": -0.3, "a": -0.054}, "volume_above_measured_percent": -2.4, "vCPU_hours": 0.2, "longest_run": "Our DFT code, revPBE+D3 single point (24 atoms, 500 k-points): 23 s on 4 vCPUs (AMD EPYC)"}, {"method": "rVV10", "program": "VASP 6.6.1", "values": {"volume": 13.65, "a": 6.893}, "minus_measured": {"volume": 0.81, "a": 0.138}, "volume_above_measured_percent": 6.3}, {"method": "vdW-DF-cx", "program": "VASP 6.6.1", "values": {"volume": 13.01, "a": 6.784}, "minus_measured": {"volume": 0.17, "a": 0.029}, "volume_above_measured_percent": 1.3}, {"method": "vdW-DF2", "program": "VASP 6.6.1", "values": {"volume": 14.4, "a": 7.018}, "minus_measured": {"volume": 1.56, "a": 0.263}, "volume_above_measured_percent": 12.1}, {"method": "vdW-DF3-opt2", "program": "VASP 6.6.1", "values": {"volume": 13.09, "a": 6.798}, "minus_measured": {"volume": 0.25, "a": 0.043}, "volume_above_measured_percent": 1.9}], "meta-GGAs": [{"method": "LAK", "program": "VASP 6.6.1", "values": {"volume": 13.49, "a": 6.867}, "minus_measured": {"volume": 0.65, "a": 0.112}, "volume_above_measured_percent": 5.1}, {"method": "MS2", "program": "VASP 6.6.1", "values": {"volume": 12.77, "a": 6.743}, "minus_measured": {"volume": -0.07, "a": -0.012}, "volume_above_measured_percent": -0.5}, {"method": "r²SCAN", "program": "our DFT code", "values": {"volume": 13.03, "a": 6.788}, "minus_measured": {"volume": 0.19, "a": 0.033}, "volume_above_measured_percent": 1.5, "vCPU_hours": 0.33, "longest_run": "Our DFT code, r²SCAN single point (24 atoms, 108 k-points, spin-polarised, light settings): 30 s on 4 vCPUs (AMD EPYC)"}, {"method": "r²SCAN", "program": "VASP 6.6.1", "values": {"volume": 13.04, "a": 6.789}, "minus_measured": {"volume": 0.2, "a": 0.034}, "volume_above_measured_percent": 1.5}, {"method": "r²SCAN+D3", "program": "our DFT code", "values": {"volume": 12.81, "a": 6.75}, "minus_measured": {"volume": -0.03, "a": -0.005}, "volume_above_measured_percent": -0.2, "vCPU_hours": 0.33, "longest_run": "Our DFT code, r²SCAN+D3 single point (24 atoms, 108 k-points, spin-polarised, light settings): 44 s on 4 vCPUs (Intel Xeon)"}, {"method": "r²SCAN+D4", "program": "our DFT code", "values": {"volume": 12.92, "a": 6.769}, "minus_measured": {"volume": 0.08, "a": 0.014}, "volume_above_measured_percent": 0.6, "vCPU_hours": 0.36, "longest_run": "Our DFT code, r²SCAN+D4 single point with band energies (24 atoms, 128 k-points, bands at 48 k-points): 28 s on 16 vCPUs (AMD EPYC)"}, {"method": "r²SCAN+rVV10", "program": "our DFT code", "values": {"volume": 12.91, "a": 6.767}, "minus_measured": {"volume": 0.07, "a": 0.012}, "volume_above_measured_percent": 0.5, "vCPU_hours": 0.35, "longest_run": "Our DFT code, r²SCAN+rVV10 single point (24 atoms, 32 k-points, spin-polarised): 35 s on 4 vCPUs (Intel Xeon)"}, {"method": "SCAN", "program": "VASP 6.6.1", "values": {"volume": 12.73, "a": 6.735}, "minus_measured": {"volume": -0.11, "a": -0.02}, "volume_above_measured_percent": -0.9}], "hybrid functionals": [{"method": "B3LYP", "program": "our DFT code", "values": {"volume": 13.56, "a": 6.879}, "minus_measured": {"volume": 0.72, "a": 0.124}, "volume_above_measured_percent": 5.6, "vCPU_hours": 7.8, "longest_run": "Our DFT code, B3LYP relaxation (24 atoms, 54 k-points, 6 steps): 6.8 min on 16 vCPUs (AMD EPYC)"}, {"method": "HSE06", "program": "our DFT code", "values": {"volume": 12.97, "a": 6.776}, "minus_measured": {"volume": 0.13, "a": 0.021}, "volume_above_measured_percent": 1.0, "vCPU_hours": 5.4, "longest_run": "Our DFT code, HSE06 single point (24 atoms, 54 k-points, spin-polarised): 4.7 min on 32 vCPUs (Intel Xeon)"}, {"method": "HSE06+D3", "program": "our DFT code", "values": {"volume": 12.38, "a": 6.673}, "minus_measured": {"volume": -0.46, "a": -0.082}, "volume_above_measured_percent": -3.6, "vCPU_hours": 5.0, "longest_run": "Our DFT code, HSE06+D3 relaxation (24 atoms, 54 k-points, 5 steps): 3.9 min on 16 vCPUs (AMD EPYC)"}, {"method": "HSEsol", "program": "our DFT code", "values": {"volume": 12.71, "a": 6.732}, "minus_measured": {"volume": -0.13, "a": -0.023}, "volume_above_measured_percent": -1.0, "vCPU_hours": 4.7, "longest_run": "Our DFT code, HSEsol relaxation (24 atoms, 54 k-points, 5 steps): 6.1 min on 16 vCPUs (AMD EPYC)"}, {"method": "PBE0", "program": "our DFT code", "values": {"volume": 12.99, "a": 6.781}, "minus_measured": {"volume": 0.15, "a": 0.026}, "volume_above_measured_percent": 1.2, "vCPU_hours": 6.2, "longest_run": "Our DFT code, PBE0 relaxation (24 atoms, 54 k-points, 5 steps): 4.6 min on 16 vCPUs (AMD EPYC)"}, {"method": "r²SCAN0", "program": "our DFT code", "values": {"volume": 12.84, "a": 6.755}, "minus_measured": {"volume": 0.0, "a": 0.0}, "volume_above_measured_percent": 0.0, "vCPU_hours": 6.9, "longest_run": "Our DFT code, r²SCAN0 relaxation (24 atoms, 54 k-points, 5 steps): 9.7 min on 16 vCPUs (AMD EPYC)"}, {"method": "r²SCANh", "program": "our DFT code", "values": {"volume": 12.95, "a": 6.774}, "minus_measured": {"volume": 0.11, "a": 0.019}, "volume_above_measured_percent": 0.9, "vCPU_hours": 12, "longest_run": "Our DFT code, r²SCANh single point (24 atoms, 54 k-points, spin-polarised): 11 min on 32 vCPUs (AMD EPYC)"}]}, "without_a_value": [{"methods": ["revTPSS in VASP"], "why": "Our set-up doesn't run it."}, {"methods": ["OFR2 in VASP"], "why": "Our set-up doesn't run it."}]}